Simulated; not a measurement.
{"formula": "NaNO2", "space_group": "Imm2", "property": "formation and cohesive energy", "units": {"formation energy": "eV per atom", "cohesive energy": "eV per atom"}, "notes": ["A measured enthalpy of formation is usually for about 298 K, and from the elements in their standard states. It includes zero-point motion and the heat that the compound and its elements take up from 0 K, which a calculated formation energy leaves out.", "The measured volume is a single paper's, mostly at room temperature, and other papers' can differ from it by 1 or 2%.", "The starting structure is a measured one from the Crystallography Open Database, with 4 atoms in the primitive cell.", "A method without structure_from relaxed the crystal itself. Its time sums all of its runs on this crystal, with any search of magnetic orders. A method with structure_from starts from that ground state, whose runs its time leaves out, and so does one with relaxed_again_from, which then relaxes the crystal by its own method. Runs on elements and free atoms, which many crystals share, are mostly left out too. Machines differ, so like runs' times can differ severalfold. K-points are counted before symmetry."], "measured": [{"quantity": "enthalpy of formation", "value": -0.929, "conditions": "at 298 K, taken here to be of the form with space group Imm2", "source": "quoted by Stern, Journal of Physical and Chemical Reference Data, 1972"}, {"quantity": "cohesive energy", "value": 3.72, "conditions": "as an enthalpy, which we made from the first enthalpy of formation above and the elements' measured enthalpies of atomisation at 298 K", "source": "for the elements, Cox et al., CODATA Key Values for Thermodynamics, 1989", "remark": "Vibrations, and the free atoms' spin–orbit coupling, usually put such a value below the cohesive energy that is calculated without them, most of all with light or with heavy elements."}], "calculated": {"the local density approximation": [{"method": "LDA", "program": "our DFT code", "notes": ["Its PAW files were made for PBE, and in tests two programs' LDA formation energies typically differed by 0.01 eV per atom, and by 0.02 in oxides."], "values": {"formation energy": -1.145}, "minus_measured": {"formation energy": -0.216}, "volume_above_measured_percent": -7.2, "vCPU_hours": 0.029, "longest_run": "Our DFT code, LDA relaxation (4 atoms, 180 k-points, 6 steps): 5 s on 4 vCPUs (AMD EPYC)"}], "GGAs": [{"method": "BLYP", "program": "our DFT code", "values": {"formation energy": -0.865}, "minus_measured": {"formation energy": 0.064}, "volume_above_measured_percent": 10.4, "vCPU_hours": 0.037, "longest_run": "Our DFT code, BLYP relaxation (4 atoms, 180 k-points, 10 steps): 8 s on 4 vCPUs (AMD EPYC)"}, {"method": "PBE", "program": "our DFT code", "values": {"formation energy": -0.88}, "minus_measured": {"formation energy": 0.049}, "volume_above_measured_percent": 8.2, "vCPU_hours": 0.033, "longest_run": "Our DFT code, PBE relaxation (4 atoms, 180 k-points, 11 steps): 8 s on 4 vCPUs (AMD EPYC)"}, {"method": "PBEsol", "program": "our DFT code", "values": {"formation energy": -0.948}, "minus_measured": {"formation energy": -0.019}, "volume_above_measured_percent": 2.5, "vCPU_hours": 0.03, "longest_run": "Our DFT code, PBEsol relaxation (4 atoms, 180 k-points, 6 steps): 4 s on 4 vCPUs (AMD EPYC)"}, {"method": "revPBE", "program": "our DFT code", "values": {"formation energy": -0.779}, "minus_measured": {"formation energy": 0.15}, "volume_above_measured_percent": 17.6, "vCPU_hours": 0.04, "longest_run": "Our DFT code, revPBE relaxation (4 atoms, 180 k-points, 13 steps): 10 s on 4 vCPUs (AMD EPYC)"}, {"method": "RPBE", "program": "our DFT code", "values": {"formation energy": -0.784}, "minus_measured": {"formation energy": 0.145}, "volume_above_measured_percent": 18.4, "vCPU_hours": 0.042, "longest_run": "Our DFT code, RPBE relaxation (4 atoms, 180 k-points, 14 steps): 11 s on 4 vCPUs (AMD EPYC)"}], "GGAs with dispersion forces": [{"method": "BEEF-vdW", "program": "VASP 6.6.1", "values": {"formation energy": -0.905}, "minus_measured": {"formation energy": 0.024}, "volume_above_measured_percent": 8.4}, {"method": "optB86b-vdW", "program": "VASP 6.6.1", "values": {"formation energy": -0.999}, "minus_measured": {"formation energy": -0.07}, "volume_above_measured_percent": 1.5}, {"method": "optB88-vdW", "program": "VASP 6.6.1", "values": {"formation energy": -1.02}, "minus_measured": {"formation energy": -0.091}, "volume_above_measured_percent": 0.6}, {"method": "PBE+D3", "program": "our DFT code", "values": {"formation energy": -0.942}, "minus_measured": {"formation energy": -0.013}, "volume_above_measured_percent": 2.5, "vCPU_hours": 0.032, "longest_run": "Our DFT code, PBE+D3 relaxation (4 atoms, 180 k-points, 6 steps): 4 s on 4 vCPUs (AMD EPYC)"}, {"method": "rev-vdW-DF2", "program": "VASP 6.6.1", "values": {"formation energy": -0.975}, "minus_measured": {"formation energy": -0.046}, "volume_above_measured_percent": 2.1}, {"method": "revPBE+D3", "program": "our DFT code", "values": {"formation energy": -0.892}, "minus_measured": {"formation energy": 0.037}, "volume_above_measured_percent": 5.2, "vCPU_hours": 0.034, "longest_run": "Our DFT code, revPBE+D3 relaxation (4 atoms, 180 k-points, 6 steps): 5 s on 4 vCPUs (AMD EPYC)"}, {"method": "rVV10", "program": "VASP 6.6.1", "values": {"formation energy": -0.982}, "minus_measured": {"formation energy": -0.053}, "volume_above_measured_percent": 0.2}, {"method": "vdW-DF-cx", "program": "VASP 6.6.1", "values": {"formation energy": -0.965}, "minus_measured": {"formation energy": -0.036}, "volume_above_measured_percent": 5.3}, {"method": "vdW-DF2", "program": "VASP 6.6.1", "values": {"formation energy": -0.982}, "minus_measured": {"formation energy": -0.053}, "volume_above_measured_percent": 4.1}, {"method": "vdW-DF3-opt2", "program": "VASP 6.6.1", "values": {"formation energy": -1.003}, "minus_measured": {"formation energy": -0.074}, "volume_above_measured_percent": 0.3}], "meta-GGAs": [{"method": "LAK", "program": "VASP 6.6.1", "values": {"formation energy": -0.969}, "minus_measured": {"formation energy": -0.04}, "volume_above_measured_percent": -4.3}, {"method": "MS2", "program": "VASP 6.6.1", "values": {"formation energy": -0.873}, "minus_measured": {"formation energy": 0.056}, "volume_above_measured_percent": 0.6}, {"method": "revTPSS", "program": "VASP 6.6.1", "notes": ["In our tests this functional took one or more elements, which it isn't run on, to energies that seem too low by over 0.1 eV per atom. A compound could do the same."], "values": {"formation energy": -0.848}, "minus_measured": {"formation energy": 0.081}, "volume_above_measured_percent": 6.4}, {"method": "r²SCAN", "program": "our DFT code", "values": {"formation energy": -0.933, "cohesive energy": 3.82}, "minus_measured": {"formation energy": -0.004, "cohesive energy": 0.1}, "volume_above_measured_percent": -0.3, "vCPU_hours": 0.052, "longest_run": "Our DFT code, r²SCAN single point (4 atoms, 180 k-points, spin-polarised): 10 s on 4 vCPUs (AMD EPYC)"}, {"method": "r²SCAN", "program": "VASP 6.6.1", "values": {"formation energy": -0.936, "cohesive energy": 3.8}, "minus_measured": {"formation energy": -0.007, "cohesive energy": 0.08}, "volume_above_measured_percent": -1.0}, {"method": "r²SCAN+D3", "program": "our DFT code", "values": {"formation energy": -0.967}, "minus_measured": {"formation energy": -0.038}, "volume_above_measured_percent": -2.6, "vCPU_hours": 0.047, "longest_run": "Our DFT code, r²SCAN+D3 relaxation (4 atoms, 180 k-points, 6 steps): 7 s on 4 vCPUs (AMD EPYC)"}, {"method": "r²SCAN+D4", "program": "our DFT code", "values": {"formation energy": -0.963}, "minus_measured": {"formation energy": -0.034}, "volume_above_measured_percent": -1.7, "vCPU_hours": 0.043, "longest_run": "Our DFT code, r²SCAN+D4 relaxation (4 atoms, 180 k-points, 5 steps): 7 s on 4 vCPUs (AMD EPYC)"}, {"method": "r²SCAN+rVV10", "program": "our DFT code", "values": {"formation energy": -0.977, "cohesive energy": 3.88}, "minus_measured": {"formation energy": -0.048, "cohesive energy": 0.16}, "volume_above_measured_percent": -3.1, "vCPU_hours": 0.077, "longest_run": "Our DFT code, r²SCAN+rVV10 relaxation (4 atoms, 180 k-points, 6 steps): 17 s on 4 vCPUs (AMD EPYC)"}, {"method": "SCAN", "program": "VASP 6.6.1", "values": {"formation energy": -0.945}, "minus_measured": {"formation energy": -0.016}, "volume_above_measured_percent": -2.6}], "hybrid functionals": [{"method": "B3LYP", "program": "our DFT code", "values": {"formation energy": -0.882}, "minus_measured": {"formation energy": 0.047}, "volume_above_measured_percent": 5.1, "vCPU_hours": 0.49, "longest_run": "Our DFT code, B3LYP relaxation (4 atoms, 144 k-points, 5 steps): 70 s on 16 vCPUs (AMD EPYC)"}, {"method": "HSE06", "program": "our DFT code", "values": {"formation energy": -0.855}, "minus_measured": {"formation energy": 0.074}, "volume_above_measured_percent": 3.9, "vCPU_hours": 0.41, "longest_run": "Our DFT code, HSE06 relaxation (4 atoms, 144 k-points, 6 steps): 41 s on 16 vCPUs (AMD EPYC)"}, {"method": "HSE06+D3", "program": "our DFT code", "values": {"formation energy": -0.917}, "minus_measured": {"formation energy": 0.012}, "volume_above_measured_percent": -1.7, "vCPU_hours": 0.4, "longest_run": "Our DFT code, HSE06+D3 relaxation (4 atoms, 144 k-points, 5 steps): 42 s on 16 vCPUs (AMD EPYC)"}, {"method": "HSEsol", "program": "our DFT code", "values": {"formation energy": -0.913}, "minus_measured": {"formation energy": 0.016}, "volume_above_measured_percent": -0.4, "vCPU_hours": 0.26, "longest_run": "Our DFT code, HSEsol relaxation (4 atoms, 144 k-points, 5 steps): 30 s on 16 vCPUs (AMD EPYC)"}, {"method": "PBE0", "program": "our DFT code", "values": {"formation energy": -0.858}, "minus_measured": {"formation energy": 0.071}, "volume_above_measured_percent": 3.8, "vCPU_hours": 0.36, "longest_run": "Our DFT code, PBE0 relaxation (4 atoms, 144 k-points, 6 steps): 50 s on 16 vCPUs (Intel Xeon)"}, {"method": "r²SCAN0", "program": "our DFT code", "values": {"formation energy": -0.892}, "minus_measured": {"formation energy": 0.037}, "volume_above_measured_percent": -1.8, "vCPU_hours": 0.54, "longest_run": "Our DFT code, r²SCAN0 relaxation (4 atoms, 144 k-points, 5 steps): 67 s on 16 vCPUs (Intel Xeon)"}, {"method": "r²SCANh", "program": "our DFT code", "values": {"formation energy": -0.915}, "minus_measured": {"formation energy": 0.014}, "volume_above_measured_percent": -0.9, "vCPU_hours": 0.37, "longest_run": "Our DFT code, r²SCANh relaxation (4 atoms, 144 k-points, 4 steps): 46 s on 16 vCPUs (Intel Xeon)"}]}, "without_a_value": [{"methods": ["AM05 in VASP"], "why": "It ran, and gave no value of this that we count. Its report says: Elemental O couldn't be calculated in AM05, so there is no formation energy."}, {"methods": ["OFR2 in VASP"], "why": "Our set-up doesn't run it."}, {"methods": ["r²SCAN-L in VASP"], "why": "Our set-up doesn't run it."}]}